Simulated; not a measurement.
{"formula": "CeN", "space_group": "Fm-3m", "property": "magnetic order and moments", "units": {}, "notes": ["The measured volume is a single paper's, mostly at room temperature, and other papers' can differ from it by 1 or 2%.", "The starting structure is a measured one from the Crystallography Open Database, with 2 atoms in the primitive cell.", "Each ground state has the lowest of a few collinear magnetic orders, which needn't be the real crystal's.", "A method without structure_from relaxed the crystal itself. Its time sums all of its runs on this crystal, with any search of magnetic orders. A method with structure_from starts from that ground state, whose runs its time leaves out, and so does one with relaxed_again_from, which then relaxes the crystal by its own method. Runs on elements and free atoms, which many crystals share, are mostly left out too. Machines differ, so like runs' times can differ severalfold. K-points are counted before symmetry."], "measured": [{"quantity": "magnetic order", "value": "none", "conditions": "from the magnetic susceptibility", "source": "quoted by Kanchana et al., Physical Review B, 2011"}], "calculated": {"the local density approximation": [{"method": "LDA, among collinear orders", "program": "our DFT code", "values": {"magnetic order": "none"}, "volume_above_measured_percent": -3.0, "vCPU_hours": 0.042, "longest_run": "Our DFT code, LDA single point (4 atoms, 864 k-points, spin-polarised, light settings): 10 s on 4 vCPUs (AMD EPYC)"}], "GGAs": [{"method": "AM05, among collinear orders", "program": "VASP 6.6.1", "values": {"magnetic order": "none"}, "volume_above_measured_percent": -1.3}, {"method": "BLYP, among collinear orders", "program": "our DFT code", "qualified_as": {"magnetic order": "undecided"}, "values": {"magnetic order": "ferromagnetic"}, "volume_above_measured_percent": 8.4, "vCPU_hours": 0.51, "longest_run": "Our DFT code, BLYP relaxation (4 atoms, 4,000 k-points, spin-polarised, 5 steps): 33 s on 16 vCPUs (AMD EPYC)"}, {"method": "PBE, among collinear orders", "program": "VASP 6.6.1", "qualified_as": {"magnetic order": "undecided"}, "values": {"magnetic order": "ferromagnetic"}, "volume_above_measured_percent": 2.8}, {"method": "PBE, among collinear orders", "program": "our DFT code", "qualified_as": {"magnetic order": "undecided"}, "values": {"magnetic order": "ferromagnetic"}, "volume_above_measured_percent": 2.5, "vCPU_hours": 0.53, "longest_run": "Our DFT code, PBE single point (4 atoms, 256 k-points, spin-polarised, light settings): 56 s on 4 vCPUs (Intel Xeon)"}, {"method": "PBEsol, among collinear orders", "program": "our DFT code", "values": {"magnetic order": "none"}, "volume_above_measured_percent": -1.3, "vCPU_hours": 0.049, "longest_run": "Our DFT code, PBEsol single point (4 atoms, 864 k-points, spin-polarised, light settings): 14 s on 4 vCPUs (AMD EPYC)"}, {"method": "PBEsol, among collinear orders", "program": "VASP 6.6.1", "values": {"magnetic order": "none"}, "volume_above_measured_percent": -1.2}, {"method": "revPBE, among collinear orders", "program": "our DFT code", "values": {"magnetic order": "ferromagnetic"}, "volume_above_measured_percent": 4.2, "vCPU_hours": 0.3, "longest_run": "Our DFT code, revPBE single point (4 atoms, 256 k-points, spin-polarised, light settings): 25 s on 4 vCPUs (AMD EPYC)"}, {"method": "RPBE, among collinear orders", "program": "our DFT code", "values": {"magnetic order": "ferromagnetic"}, "volume_above_measured_percent": 4.9, "vCPU_hours": 0.39, "longest_run": "Our DFT code, RPBE single point (4 atoms, 864 k-points, spin-polarised, light settings): 22 s on 4 vCPUs (AMD EPYC)"}], "GGAs with dispersion forces": [{"method": "BEEF-vdW, among collinear orders", "program": "VASP 6.6.1", "values": {"magnetic order": "ferromagnetic"}, "volume_above_measured_percent": 6.4}, {"method": "optB86b-vdW, among collinear orders", "program": "VASP 6.6.1", "qualified_as": {"magnetic order": "undecided"}, "values": {"magnetic order": "ferromagnetic"}, "volume_above_measured_percent": 1.2}, {"method": "optB88-vdW, among collinear orders", "program": "VASP 6.6.1", "values": {"magnetic order": "ferromagnetic"}, "volume_above_measured_percent": 3.2}, {"method": "PBE+D3, among collinear orders", "program": "our DFT code", "qualified_as": {"magnetic order": "undecided"}, "values": {"magnetic order": "ferromagnetic"}, "volume_above_measured_percent": -0.1, "vCPU_hours": 0.4, "longest_run": "Our DFT code, PBE+D3 single point (4 atoms, 864 k-points, spin-polarised, light settings): 40 s on 4 vCPUs (Intel Xeon)"}, {"method": "rev-vdW-DF2, among collinear orders", "program": "VASP 6.6.1", "qualified_as": {"magnetic order": "undecided"}, "values": {"magnetic order": "ferromagnetic"}, "volume_above_measured_percent": 1.4}, {"method": "revPBE+D3, among collinear orders", "program": "our DFT code", "qualified_as": {"magnetic order": "undecided"}, "values": {"magnetic order": "ferromagnetic"}, "volume_above_measured_percent": -0.8, "vCPU_hours": 0.29, "longest_run": "Our DFT code, revPBE+D3 single point (4 atoms, 864 k-points, spin-polarised, light settings): 25 s on 4 vCPUs (AMD EPYC)"}, {"method": "rVV10, among collinear orders", "program": "VASP 6.6.1", "qualified_as": {"magnetic order": "undecided"}, "values": {"magnetic order": "ferromagnetic"}, "volume_above_measured_percent": 6.1}, {"method": "vdW-DF-cx, among collinear orders", "program": "VASP 6.6.1", "values": {"magnetic order": "none"}, "volume_above_measured_percent": -0.4}, {"method": "vdW-DF2, among collinear orders", "program": "VASP 6.6.1", "values": {"magnetic order": "ferromagnetic"}, "volume_above_measured_percent": 13.3}, {"method": "vdW-DF3-opt2, among collinear orders", "program": "VASP 6.6.1", "qualified_as": {"magnetic order": "undecided"}, "values": {"magnetic order": "ferromagnetic"}, "volume_above_measured_percent": 1.0}], "meta-GGAs": [{"method": "LAK, among collinear orders", "program": "VASP 6.6.1", "qualified_as": {"magnetic order": "undecided"}, "values": {"magnetic order": "ferromagnetic"}, "volume_above_measured_percent": 10.7}, {"method": "MS2, among collinear orders", "program": "VASP 6.6.1", "qualified_as": {"magnetic order": "undecided"}, "notes": ["In our tests on magnetic metals, MS2's runs in VASP on one structure settled in states up to 0.17 eV per atom apart."], "values": {"magnetic order": "ferromagnetic"}, "volume_above_measured_percent": 1.8}, {"method": "OFR2, among collinear orders", "program": "VASP 6.6.1", "qualified_as": {"magnetic order": "undecided"}, "values": {"magnetic order": "ferromagnetic"}, "volume_above_measured_percent": 0.9}, {"method": "revTPSS, among collinear orders", "program": "VASP 6.6.1", "qualified_as": {"magnetic order": "undecided"}, "values": {"magnetic order": "ferromagnetic"}, "volume_above_measured_percent": 1.0}, {"method": "r²SCAN+D3, among collinear orders", "program": "our DFT code", "values": {"magnetic order": "ferromagnetic"}, "volume_above_measured_percent": 2.8, "vCPU_hours": 0.81, "longest_run": "Our DFT code, r²SCAN+D3 relaxation (4 atoms, 4,096 k-points, spin-polarised, 5 steps): 50 s on 16 vCPUs (AMD EPYC)"}, {"method": "r²SCAN+D4, among collinear orders", "program": "our DFT code", "values": {"magnetic order": "ferromagnetic"}, "volume_above_measured_percent": 3.2, "vCPU_hours": 0.87, "longest_run": "Our DFT code, r²SCAN+D4 relaxation (4 atoms, 4,096 k-points, spin-polarised, 5 steps): 64 s on 16 vCPUs (AMD EPYC)"}, {"method": "r²SCAN+rVV10, among collinear orders", "program": "our DFT code", "values": {"magnetic order": "ferromagnetic"}, "volume_above_measured_percent": 2.8, "vCPU_hours": 1.4, "longest_run": "Our DFT code, r²SCAN+rVV10 relaxation (4 atoms, 4,096 k-points, spin-polarised, 5 steps): 2.1 min on 16 vCPUs (Intel Xeon)"}, {"method": "r²SCAN, among collinear orders", "program": "our DFT code", "qualified_as": {"magnetic order": "undecided"}, "values": {"magnetic order": "ferromagnetic"}, "volume_above_measured_percent": 4.2, "vCPU_hours": 0.93, "longest_run": "Our DFT code, r²SCAN relaxation (4 atoms, 4,000 k-points, spin-polarised, 5 steps): 89 s on 16 vCPUs (Intel Xeon)"}, {"method": "r²SCAN, among collinear orders", "program": "VASP 6.6.1", "values": {"magnetic order": "ferromagnetic"}, "volume_above_measured_percent": 4.7}, {"method": "SCAN, among collinear orders", "program": "VASP 6.6.1", "values": {"magnetic order": "ferromagnetic"}, "volume_above_measured_percent": 2.7}], "hybrid functionals": [{"method": "B3LYP, among a few collinear orders from r²SCAN's search", "program": "our DFT code", "qualified_as": {"magnetic order": "undecided"}, "values": {"magnetic order": "antiferromagnetic"}, "volume_above_measured_percent": 14.8, "vCPU_hours": 21, "longest_run": "Our DFT code, B3LYP relaxation (8 atoms, 432 k-points, spin-polarised, 6 steps): 22 min on 16 vCPUs (AMD EPYC)"}, {"method": "HSE06+D3, among a few collinear orders from r²SCAN's search", "program": "our DFT code", "qualified_as": {"magnetic order": "undecided"}, "values": {"magnetic order": "ferromagnetic"}, "volume_above_measured_percent": 6.2, "vCPU_hours": 22, "longest_run": "Our DFT code, HSE06+D3 relaxation (8 atoms, 432 k-points, spin-polarised, 6 steps): 21 min on 16 vCPUs (AMD EPYC)"}, {"method": "HSE06, among a few collinear orders from r²SCAN's search", "program": "our DFT code", "qualified_as": {"magnetic order": "undecided"}, "values": {"magnetic order": "ferromagnetic"}, "volume_above_measured_percent": 10.6, "vCPU_hours": 20, "longest_run": "Our DFT code, HSE06 relaxation (8 atoms, 432 k-points, spin-polarised, 6 steps): 28 min on 16 vCPUs (AMD EPYC)"}, {"method": "HSEsol, among a few collinear orders from r²SCAN's search", "program": "our DFT code", "qualified_as": {"magnetic order": "undecided"}, "values": {"magnetic order": "ferromagnetic"}, "volume_above_measured_percent": 7.3, "vCPU_hours": 14, "longest_run": "Our DFT code, HSEsol relaxation (8 atoms, 432 k-points, spin-polarised, 5 steps): 24 min on 16 vCPUs (AMD EPYC)"}, {"method": "PBE0, among a few collinear orders from r²SCAN's search", "program": "our DFT code", "qualified_as": {"magnetic order": "undecided"}, "values": {"magnetic order": "ferromagnetic"}, "volume_above_measured_percent": 11.1, "vCPU_hours": 17, "longest_run": "Our DFT code, PBE0 relaxation (8 atoms, 432 k-points, spin-polarised, 5 steps): 23 min on 16 vCPUs (AMD EPYC)"}, {"method": "r²SCAN0, among a few collinear orders from r²SCAN's search", "program": "our DFT code", "qualified_as": {"magnetic order": "undecided"}, "values": {"magnetic order": "antiferromagnetic"}, "volume_above_measured_percent": 11.7, "vCPU_hours": 14, "longest_run": "Our DFT code, r²SCAN0 relaxation (8 atoms, 432 k-points, spin-polarised, 5 steps): 16 min on 16 vCPUs (AMD EPYC)"}, {"method": "r²SCANh, among a few collinear orders from r²SCAN's search", "program": "our DFT code", "qualified_as": {"magnetic order": "undecided"}, "values": {"magnetic order": "ferromagnetic"}, "volume_above_measured_percent": 8.6, "vCPU_hours": 12, "longest_run": "Our DFT code, r²SCANh relaxation (8 atoms, 432 k-points, spin-polarised, 5 steps): 19 min on 16 vCPUs (AMD EPYC)"}]}, "without_a_value": [{"methods": ["r²SCAN in ABINIT"], "why": "Our set-up doesn't run it."}, {"methods": ["r²SCAN-L in VASP"], "why": "It gave no result. The electrons settled in another state when the bands were calculated."}]}